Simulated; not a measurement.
{"formula": "Hg2SO4", "space_group": "P2/c", "property": "formation and cohesive energy", "units": {"formation energy": "eV per atom", "cohesive energy": "eV per atom"}, "notes": ["A measured enthalpy of formation is usually for about 298 K, and from the elements in their standard states. It includes zero-point motion and the heat that the compound and its elements take up from 0 K, which a calculated formation energy leaves out.", "The measured volume is a single paper's, mostly at room temperature, and other papers' can differ from it by 1 or 2%.", "The starting structure is a measured one from the Crystallography Open Database, with 14 atoms in the primitive cell.", "A method without structure_from relaxed the crystal itself. Its time sums all of its runs on this crystal, with any search of magnetic orders. A method with structure_from starts from that ground state, whose runs its time leaves out, and so does one with relaxed_again_from, which then relaxes the crystal by its own method. Runs on elements and free atoms, which many crystals share, are mostly left out too. Machines differ, so like runs' times can differ severalfold. K-points are counted before symmetry."], "measured": [{"quantity": "enthalpy of formation", "value": -1.1, "conditions": "at 298 K, taken here to be of the form with space group P2/c", "source": "quoted by the Engineering ToolBox", "remark": "Measured enthalpies take mercury as liquid, and the calculation as solid."}, {"quantity": "cohesive energy", "value": 3.17, "conditions": "as an enthalpy, which we made from the first enthalpy of formation above and the elements' measured enthalpies of atomisation at 298 K", "source": "for the elements, Cox et al., CODATA Key Values for Thermodynamics, 1989", "remark": "Vibrations, and the free atoms' spin–orbit coupling, usually put such a value below the cohesive energy that is calculated without them, most of all with light or with heavy elements."}], "calculated": {"learned potentials": [{"method": "MACE-MPA-0 (a learned potential that was trained on PBE), at its own relaxed structure and not DFT's", "program": "UPET 0.3.1; MACE 0.3.16; ASE 3.30", "values": {"formation energy": -0.894}, "minus_measured": {"formation energy": 0.206}, "vCPU_hours": 0.54, "longest_run": "The learned potentials MACE-MPA-0, PET-MAD, PET-OMat and PET-OMATPES, relaxation in each (32 atoms): 1.9 min on 4 vCPUs (AMD EPYC)", "time_is_shared_with": ["PET-MAD", "PET-OMATPES", "PET-OMat"]}, {"method": "PET-MAD (a learned potential that was trained on r²SCAN), at its own relaxed structure and not DFT's", "program": "UPET 0.3.1; MACE 0.3.16; ASE 3.30", "values": {"formation energy": -1.046}, "minus_measured": {"formation energy": 0.054}, "vCPU_hours": 0.54, "longest_run": "The learned potentials MACE-MPA-0, PET-MAD, PET-OMat and PET-OMATPES, relaxation in each (32 atoms): 1.9 min on 4 vCPUs (AMD EPYC)", "time_is_shared_with": ["PET-OMATPES", "PET-OMat", "MACE-MPA-0"]}, {"method": "PET-OMat (a learned potential that was trained on PBE), at its own relaxed structure and not DFT's", "program": "UPET 0.3.1; MACE 0.3.16; ASE 3.30", "values": {"formation energy": -0.941}, "minus_measured": {"formation energy": 0.159}, "vCPU_hours": 0.54, "longest_run": "The learned potentials MACE-MPA-0, PET-MAD, PET-OMat and PET-OMATPES, relaxation in each (32 atoms): 1.9 min on 4 vCPUs (AMD EPYC)", "time_is_shared_with": ["PET-MAD", "PET-OMATPES", "MACE-MPA-0"]}, {"method": "PET-OMATPES (a learned potential that was trained on r²SCAN), at its own relaxed structure and not DFT's", "program": "UPET 0.3.1; MACE 0.3.16; ASE 3.30", "values": {"formation energy": -1.023}, "minus_measured": {"formation energy": 0.077}, "vCPU_hours": 0.54, "longest_run": "The learned potentials MACE-MPA-0, PET-MAD, PET-OMat and PET-OMATPES, relaxation in each (32 atoms): 1.9 min on 4 vCPUs (AMD EPYC)", "time_is_shared_with": ["PET-MAD", "PET-OMat", "MACE-MPA-0"]}], "the local density approximation": [{"method": "LDA", "program": "our DFT code", "notes": ["Its PAW files were made for PBE, and in tests two programs' LDA formation energies typically differed by 0.01 eV per atom, and by 0.02 in oxides."], "values": {"formation energy": -1.181}, "minus_measured": {"formation energy": -0.081}, "volume_above_measured_percent": -4.5, "vCPU_hours": 0.083, "longest_run": "Our DFT code, LDA relaxation (14 atoms, 48 k-points, 10 steps): 13 s on 4 vCPUs (AMD EPYC)"}], "GGAs": [{"method": "BLYP", "program": "our DFT code", "values": {"formation energy": -0.797}, "minus_measured": {"formation energy": 0.303}, "volume_above_measured_percent": 18.4, "vCPU_hours": 0.11, "longest_run": "Our DFT code, BLYP relaxation (14 atoms, 48 k-points, 11 steps): 19 s on 4 vCPUs (AMD EPYC)"}, {"method": "PBE", "program": "VASP 6.6.1", "values": {"formation energy": -0.938}, "minus_measured": {"formation energy": 0.162}, "volume_above_measured_percent": 11.6, "notes_on_the_results": {"notes": ["Its formation energy is from simple cubic Hg (space group Pm-3m, not its usual form), orthorhombic S₈ (space group Fddd) and O₂ molecules."]}}, {"method": "PBE", "program": "our DFT code", "values": {"formation energy": -0.936}, "minus_measured": {"formation energy": 0.164}, "volume_above_measured_percent": 11.6, "vCPU_hours": 0.1, "longest_run": "Our DFT code, PBE relaxation (14 atoms, 48 k-points, 11 steps): 18 s on 4 vCPUs (AMD EPYC)"}, {"method": "PBEsol", "program": "our DFT code", "values": {"formation energy": -1.007}, "minus_measured": {"formation energy": 0.093}, "volume_above_measured_percent": 2.2, "vCPU_hours": 0.097, "longest_run": "Our DFT code, PBEsol relaxation (14 atoms, 48 k-points, 9 steps): 15 s on 4 vCPUs (AMD EPYC)"}, {"method": "PBEsol", "program": "VASP 6.6.1", "values": {"formation energy": -1.003}, "minus_measured": {"formation energy": 0.097}, "volume_above_measured_percent": 2.3}, {"method": "revPBE", "program": "our DFT code", "caution": "Some of these results are doubtful; see the notes after them.", "values": {"formation energy": -0.793}, "minus_measured": {"formation energy": 0.307}, "volume_above_measured_percent": 28.0, "vCPU_hours": 0.11, "longest_run": "Our DFT code, revPBE relaxation (14 atoms, 48 k-points, 12 steps): 19 s on 4 vCPUs (AMD EPYC)", "notes_on_the_results": {"notes": ["Its layers, chains or molecules are all but unbound in this functional, so its volume probably depends on where the relaxation stopped."]}}, {"method": "RPBE", "program": "our DFT code", "caution": "Some of these results are doubtful; see the notes after them.", "values": {"formation energy": -0.781}, "minus_measured": {"formation energy": 0.319}, "volume_above_measured_percent": 32.9, "vCPU_hours": 0.12, "longest_run": "Our DFT code, RPBE relaxation (14 atoms, 48 k-points, 13 steps): 23 s on 4 vCPUs (AMD EPYC)", "notes_on_the_results": {"notes": ["Its formation energy is from fcc Hg (space group Fm-3m, not its usual form), orthorhombic S₈ (space group Fddd) and O₂ molecules.", "Its layers, chains or molecules are all but unbound in this functional, so its volume probably depends on where the relaxation stopped."]}}], "GGAs with dispersion forces": [{"method": "BEEF-vdW", "program": "VASP 6.6.1", "values": {"formation energy": -0.881}, "minus_measured": {"formation energy": 0.219}, "volume_above_measured_percent": 14.8, "notes_on_the_results": {"notes": ["Its formation energy is from fcc Hg (space group Fm-3m, not its usual form; BEEF-vdW hardly binds mercury, so this is a much expanded insulator, and not the metal), orthorhombic S₈ (space group Fddd) and O₂ molecules."]}}, {"method": "optB86b-vdW", "program": "VASP 6.6.1", "values": {"formation energy": -0.992}, "minus_measured": {"formation energy": 0.108}, "volume_above_measured_percent": 2.6}, {"method": "optB88-vdW", "program": "VASP 6.6.1", "values": {"formation energy": -0.991}, "minus_measured": {"formation energy": 0.109}, "volume_above_measured_percent": 3.6}, {"method": "PBE+D3", "program": "our DFT code", "values": {"formation energy": -0.969}, "minus_measured": {"formation energy": 0.131}, "volume_above_measured_percent": 5.1, "vCPU_hours": 0.13, "longest_run": "Our DFT code, PBE+D3 relaxation (14 atoms, 144 k-points, 2 steps): 18 s on 16 vCPUs (AMD EPYC)"}, {"method": "rev-vdW-DF2", "program": "VASP 6.6.1", "values": {"formation energy": -0.981}, "minus_measured": {"formation energy": 0.119}, "volume_above_measured_percent": 3.4}, {"method": "revPBE+D3", "program": "our DFT code", "values": {"formation energy": -0.903}, "minus_measured": {"formation energy": 0.197}, "volume_above_measured_percent": 5.6, "vCPU_hours": 0.13, "longest_run": "Our DFT code, revPBE+D3 relaxation (14 atoms, 48 k-points, 9 steps): 16 s on 4 vCPUs (AMD EPYC)"}, {"method": "rVV10", "program": "VASP 6.6.1", "values": {"formation energy": -0.962}, "minus_measured": {"formation energy": 0.138}, "volume_above_measured_percent": 4.1}, {"method": "vdW-DF-cx", "program": "VASP 6.6.1", "values": {"formation energy": -0.967}, "minus_measured": {"formation energy": 0.133}, "volume_above_measured_percent": 2.1}, {"method": "vdW-DF2", "program": "VASP 6.6.1", "values": {"formation energy": -0.859}, "minus_measured": {"formation energy": 0.241}, "volume_above_measured_percent": 12.2, "notes_on_the_results": {"notes": ["Its formation energy is from fcc Hg (space group Fm-3m, not its usual form), orthorhombic S₈ (space group Fddd) and O₂ molecules."]}}, {"method": "vdW-DF3-opt2", "program": "VASP 6.6.1", "values": {"formation energy": -1.007}, "minus_measured": {"formation energy": 0.093}, "volume_above_measured_percent": 2.2}, {"method": "BEEF-vdW, with its ensemble's spread", "program": "VASP 6.6.1", "relaxed_again_from": "r²SCAN+rVV10", "uncertainty_of_the_calculation": {"formation energy": 0.1}, "values": {"formation energy": -0.881}, "minus_measured": {"formation energy": 0.219}}], "meta-GGAs": [{"method": "LAK", "program": "VASP 6.6.1", "values": {"formation energy": -1.037}, "minus_measured": {"formation energy": 0.063}, "volume_above_measured_percent": 3.9, "notes_on_the_results": {"notes": ["Its formation energy is from fcc Hg (space group Fm-3m, not its usual form), orthorhombic S₈ (space group Fddd) and O₂ molecules."]}}, {"method": "MS2", "program": "VASP 6.6.1", "values": {"formation energy": -0.938}, "minus_measured": {"formation energy": 0.162}, "volume_above_measured_percent": 2.6}, {"method": "revTPSS", "program": "VASP 6.6.1", "notes": ["In our tests this functional took one or more elements, which it isn't run on, to energies that seem too low by over 0.1 eV per atom. A compound could do the same."], "values": {"formation energy": -0.899}, "minus_measured": {"formation energy": 0.201}, "volume_above_measured_percent": 5.1}, {"method": "r²SCAN", "program": "our DFT code", "values": {"formation energy": -1.051, "cohesive energy": 3.23}, "minus_measured": {"formation energy": 0.049, "cohesive energy": 0.06}, "volume_above_measured_percent": 1.9, "vCPU_hours": 0.15, "longest_run": "Our DFT code, r²SCAN single point with band energies (14 atoms, 48 k-points, bands at 94 k-points): 11 s on 16 vCPUs (AMD EPYC)"}, {"method": "r²SCAN", "program": "VASP 6.6.1", "values": {"formation energy": -1.048, "cohesive energy": 3.2}, "minus_measured": {"formation energy": 0.052, "cohesive energy": 0.03}, "volume_above_measured_percent": 1.9}, {"method": "r²SCAN", "program": "ABINIT 10.8.3", "notes": ["With this program's PAW files, the formation energies of some oxides, nitrides and fluorides lay 0.04 to 0.07 eV per atom from another program's in tests."], "values": {"formation energy": -1.021}, "minus_measured": {"formation energy": 0.079}, "volume_above_measured_percent": 2.0}, {"method": "r²SCAN+D3", "program": "our DFT code", "values": {"formation energy": -1.069}, "minus_measured": {"formation energy": 0.031}, "volume_above_measured_percent": 0.1, "vCPU_hours": 0.14, "longest_run": "Our DFT code, r²SCAN+D3 single point with band energies (14 atoms, 48 k-points, bands at 98 k-points): 11 s on 16 vCPUs (Intel Xeon)"}, {"method": "r²SCAN+D4", "program": "our DFT code", "values": {"formation energy": -1.077}, "minus_measured": {"formation energy": 0.023}, "volume_above_measured_percent": 0.2, "vCPU_hours": 0.24, "longest_run": "Our DFT code, r²SCAN+D4 single point with band energies (14 atoms, 48 k-points, bands at 98 k-points): 32 s on 16 vCPUs (Intel Xeon)"}, {"method": "r²SCAN+rVV10", "program": "our DFT code", "values": {"formation energy": -1.079, "cohesive energy": 3.36}, "minus_measured": {"formation energy": 0.021, "cohesive energy": 0.19}, "volume_above_measured_percent": -1.3, "vCPU_hours": 0.18, "longest_run": "Our DFT code, r²SCAN+rVV10 single point (14 atoms, 48 k-points, spin-polarised): 16 s on 4 vCPUs (AMD EPYC)"}, {"method": "SCAN", "program": "VASP 6.6.1", "values": {"formation energy": -1.055}, "minus_measured": {"formation energy": 0.045}, "volume_above_measured_percent": 0.5}, {"method": "r²SCAN+rVV10, corrected for spin–orbit coupling", "program": "our DFT code", "structure_from": "r²SCAN+rVV10", "spin_orbit_shift_from": {"formation energy": "r²SCAN+rVV10+SOC in our DFT code", "cohesive energy": "r²SCAN+rVV10+SOC in our DFT code"}, "values": {"formation energy": -1.07}, "minus_measured": {"formation energy": 0.03}, "vCPU_hours": 0.058, "longest_run": "Our DFT code, r²SCAN+rVV10+SOC single point with band energies (14 atoms, 32 k-points, bands at 15 k-points): 13 s on 16 vCPUs (AMD EPYC)"}, {"method": "r²SCAN, corrected for spin–orbit coupling", "program": "our DFT code", "structure_from": "r²SCAN", "spin_orbit_shift_from": {"formation energy": "r²SCAN+SOC in our DFT code", "cohesive energy": "r²SCAN+SOC in our DFT code"}, "values": {"formation energy": -1.044}, "minus_measured": {"formation energy": 0.056}, "vCPU_hours": 0.031, "longest_run": "Our DFT code, r²SCAN+SOC single point with band energies (14 atoms, 32 k-points, bands at 15 k-points): 7 s on 16 vCPUs (AMD EPYC)"}], "hybrid functionals": [{"method": "B3LYP", "program": "our DFT code", "values": {"formation energy": -0.93}, "minus_measured": {"formation energy": 0.17}, "volume_above_measured_percent": 11.5, "vCPU_hours": 0.46, "longest_run": "Our DFT code, B3LYP relaxation (14 atoms, 30 k-points, 9 steps): 47 s on 16 vCPUs (AMD EPYC)"}, {"method": "HSE06", "program": "our DFT code", "values": {"formation energy": -1.012}, "minus_measured": {"formation energy": 0.088}, "volume_above_measured_percent": 6.8, "vCPU_hours": 1.0, "longest_run": "Our DFT code, HSE06 relaxation (14 atoms, 30 k-points, 9 steps): 1.8 min on 16 vCPUs (AMD EPYC)"}, {"method": "HSE06", "program": "VASP 6.6.1", "values": {"formation energy": -1.019}, "minus_measured": {"formation energy": 0.081}, "volume_above_measured_percent": 6.7}, {"method": "HSE06+D3", "program": "our DFT code", "values": {"formation energy": -1.022}, "minus_measured": {"formation energy": 0.078}, "volume_above_measured_percent": 1.3, "vCPU_hours": 0.96, "longest_run": "Our DFT code, HSE06+D3 relaxation (14 atoms, 30 k-points, 7 steps): 1.8 min on 16 vCPUs (AMD EPYC)"}, {"method": "HSEsol", "program": "our DFT code", "values": {"formation energy": -1.062}, "minus_measured": {"formation energy": 0.038}, "volume_above_measured_percent": 0.3, "vCPU_hours": 1.5, "longest_run": "Our DFT code, HSEsol relaxation (14 atoms, 30 k-points, 9 steps): 3.6 min on 16 vCPUs (AMD EPYC)"}, {"method": "PBE0", "program": "our DFT code", "values": {"formation energy": -1.018}, "minus_measured": {"formation energy": 0.082}, "volume_above_measured_percent": 6.4, "vCPU_hours": 0.57, "longest_run": "Our DFT code, PBE0 relaxation (14 atoms, 30 k-points, 9 steps): 54 s on 16 vCPUs (AMD EPYC)"}, {"method": "r²SCAN0", "program": "our DFT code", "values": {"formation energy": -1.095}, "minus_measured": {"formation energy": 0.005}, "volume_above_measured_percent": 0.5, "vCPU_hours": 0.5, "longest_run": "Our DFT code, r²SCAN0 relaxation (14 atoms, 30 k-points, 8 steps): 61 s on 16 vCPUs (AMD EPYC)"}, {"method": "r²SCANh", "program": "our DFT code", "values": {"formation energy": -1.067}, "minus_measured": {"formation energy": 0.033}, "volume_above_measured_percent": 1.3, "vCPU_hours": 0.85, "longest_run": "Our DFT code, r²SCANh relaxation (14 atoms, 30 k-points, 7 steps): 2.1 min on 16 vCPUs (Intel Xeon)"}, {"method": "HSE06, corrected for spin–orbit coupling", "program": "our DFT code", "structure_from": "HSE06", "spin_orbit_shift_from": {"formation energy": "r²SCAN+SOC in our DFT code"}, "values": {"formation energy": -1.006}, "minus_measured": {"formation energy": 0.094}, "vCPU_hours": 0.42, "longest_run": "Our DFT code, HSE06+SOC single point with band energies (14 atoms, 18 k-points, bands at 2 k-points): 67 s on 16 vCPUs (AMD EPYC)"}], "the RPA": [{"method": "RPA", "program": "VASP 6.6.1", "structure_from": "r²SCAN+rVV10", "uncertainty_of_the_calculation": {"formation energy": 0.03, "cohesive energy": 0.06}, "notes": ["The RPA's orbitals, r²SCAN's and not PBEsol's, were chosen here partly because they matched measured energies and volumes slightly better, in tests that may have included this crystal."], "values": {"formation energy": -1.03, "cohesive energy": 2.93}, "minus_measured": {"formation energy": 0.07, "cohesive energy": -0.24}}]}, "without_a_value": [{"methods": ["AM05 in VASP"], "why": "It ran, and gave no value of this that we count. Its report says: Elemental S couldn't be calculated in AM05, so there is no formation energy."}, {"methods": ["r²SCAN-L in VASP"], "why": "Our set-up doesn't run it."}, {"methods": ["OFR2 in VASP"], "why": "Our set-up doesn't run it."}, {"methods": ["AFQMC on cohesion"], "why": "Our set-up doesn't run it: Its cell has over 96 electrons to be walked, which is too many for the memory that a run is given here, in the larger basis that a cohesive energy needs."}, {"methods": ["diffusion Monte Carlo on cohesion"], "why": "Our set-up doesn't run it: This tool has no energy for a free atom of Hg."}]}